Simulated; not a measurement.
{"formula": "KHF2", "space_group": "I4/mcm", "property": "formation and cohesive energy", "units": {"formation energy": "eV per atom", "cohesive energy": "eV per atom"}, "notes": ["A measured enthalpy of formation is usually for about 298 K, and from the elements in their standard states. It includes zero-point motion and the heat that the compound and its elements take up from 0 K, which a calculated formation energy leaves out.", "The measured volume is a single paper's, mostly at room temperature, and other papers' can differ from it by 1 or 2%.", "The starting structure is a measured one from the Crystallography Open Database, with 8 atoms in the primitive cell.", "A method without structure_from relaxed the crystal itself. Its time sums all of its runs on this crystal, with any search of magnetic orders. A method with structure_from starts from that ground state, whose runs its time leaves out, and so does one with relaxed_again_from, which then relaxes the crystal by its own method. Runs on elements and free atoms, which many crystals share, are mostly left out too. Machines differ, so like runs' times can differ severalfold. K-points are counted before symmetry."], "measured": [{"quantity": "enthalpy of formation", "value": -2.404, "conditions": "at 298 K, from a table of recommended values, taken here to be of the form with space group I4/mcm", "source": "assessed by Wagman et al., NBS Technical Note 270-8, 1981"}, {"quantity": "cohesive energy", "value": 3.61, "conditions": "as an enthalpy, which we made from the first enthalpy of formation above and the elements' measured enthalpies of atomisation at 298 K", "source": "for the elements, Cox et al., CODATA Key Values for Thermodynamics, 1989", "remark": "Vibrations, and the free atoms' spin–orbit coupling, usually put such a value below the cohesive energy that is calculated without them, most of all with light or with heavy elements."}], "calculated": {"learned potentials": [{"method": "MACE-MPA-0 (a learned potential that was trained on PBE), at its own relaxed structure and not DFT's", "program": "UPET 0.3.1; MACE 0.3.16; ASE 3.30", "values": {"formation energy": -2.279}, "minus_measured": {"formation energy": 0.125}, "vCPU_hours": 0.68, "longest_run": "The learned potentials MACE-MPA-0, PET-MAD, PET-OMat and PET-OMATPES, relaxation in each (56 atoms): 2.3 min on 4 vCPUs (AMD EPYC)", "time_is_shared_with": ["PET-MAD", "PET-OMATPES", "PET-OMat"]}, {"method": "PET-MAD (a learned potential that was trained on r²SCAN), at its own relaxed structure and not DFT's", "program": "UPET 0.3.1; MACE 0.3.16; ASE 3.30", "values": {"formation energy": -2.449}, "minus_measured": {"formation energy": -0.045}, "vCPU_hours": 0.68, "longest_run": "The learned potentials MACE-MPA-0, PET-MAD, PET-OMat and PET-OMATPES, relaxation in each (56 atoms): 2.3 min on 4 vCPUs (AMD EPYC)", "time_is_shared_with": ["PET-OMATPES", "PET-OMat", "MACE-MPA-0"]}, {"method": "PET-OMat (a learned potential that was trained on PBE), at its own relaxed structure and not DFT's", "program": "UPET 0.3.1; MACE 0.3.16; ASE 3.30", "values": {"formation energy": -2.276}, "minus_measured": {"formation energy": 0.128}, "vCPU_hours": 0.68, "longest_run": "The learned potentials MACE-MPA-0, PET-MAD, PET-OMat and PET-OMATPES, relaxation in each (56 atoms): 2.3 min on 4 vCPUs (AMD EPYC)", "time_is_shared_with": ["PET-MAD", "PET-OMATPES", "MACE-MPA-0"]}, {"method": "PET-OMATPES (a learned potential that was trained on r²SCAN), at its own relaxed structure and not DFT's", "program": "UPET 0.3.1; MACE 0.3.16; ASE 3.30", "values": {"formation energy": -2.455}, "minus_measured": {"formation energy": -0.051}, "vCPU_hours": 0.68, "longest_run": "The learned potentials MACE-MPA-0, PET-MAD, PET-OMat and PET-OMATPES, relaxation in each (56 atoms): 2.3 min on 4 vCPUs (AMD EPYC)", "time_is_shared_with": ["PET-MAD", "PET-OMat", "MACE-MPA-0"]}], "the local density approximation": [{"method": "LDA", "program": "our DFT code", "notes": ["Its PAW files were made for PBE, and in tests two programs' LDA formation energies typically differed by 0.01 eV per atom, and by 0.02 in oxides."], "values": {"formation energy": -2.518}, "minus_measured": {"formation energy": -0.114}, "volume_above_measured_percent": -11.3, "vCPU_hours": 0.012, "longest_run": "Our DFT code, LDA relaxation (8 atoms, 5×5×5 k-mesh, 5 steps): 4 s on 4 vCPUs (AMD EPYC)"}], "GGAs": [{"method": "BLYP", "program": "our DFT code", "values": {"formation energy": -2.296}, "minus_measured": {"formation energy": 0.108}, "volume_above_measured_percent": 7.0, "vCPU_hours": 0.024, "longest_run": "Our DFT code, BLYP single point (8 atoms, 5×5×5 k-mesh, spin-polarised): 11 s on 4 vCPUs (AMD EPYC)"}, {"method": "PBE", "program": "VASP 6.6.1", "values": {"formation energy": -2.281}, "minus_measured": {"formation energy": 0.123}, "volume_above_measured_percent": 4.5}, {"method": "PBE", "program": "our DFT code", "values": {"formation energy": -2.277}, "minus_measured": {"formation energy": 0.127}, "volume_above_measured_percent": 4.6, "vCPU_hours": 0.013, "longest_run": "Our DFT code, PBE relaxation (8 atoms, 5×5×5 k-mesh, 5 steps): 4 s on 4 vCPUs (AMD EPYC)"}, {"method": "PBEsol", "program": "our DFT code", "values": {"formation energy": -2.324}, "minus_measured": {"formation energy": 0.08}, "volume_above_measured_percent": -2.3, "vCPU_hours": 0.016, "longest_run": "Our DFT code, PBEsol relaxation (8 atoms, 5×5×5 k-mesh, 4 steps): 4 s on 4 vCPUs (AMD EPYC)"}, {"method": "PBEsol", "program": "VASP 6.6.1", "values": {"formation energy": -2.328}, "minus_measured": {"formation energy": 0.076}, "volume_above_measured_percent": -2.3}, {"method": "revPBE", "program": "our DFT code", "values": {"formation energy": -2.181}, "minus_measured": {"formation energy": 0.223}, "volume_above_measured_percent": 14.4, "vCPU_hours": 0.018, "longest_run": "Our DFT code, revPBE relaxation (8 atoms, 5×5×5 k-mesh, 7 steps): 5 s on 4 vCPUs (AMD EPYC)"}, {"method": "RPBE", "program": "our DFT code", "values": {"formation energy": -2.189}, "minus_measured": {"formation energy": 0.215}, "volume_above_measured_percent": 15.9, "vCPU_hours": 0.019, "longest_run": "Our DFT code, RPBE relaxation (8 atoms, 5×5×5 k-mesh, 7 steps): 5 s on 4 vCPUs (AMD EPYC)"}], "GGAs with dispersion forces": [{"method": "BEEF-vdW", "program": "VASP 6.6.1", "values": {"formation energy": -2.338}, "minus_measured": {"formation energy": 0.066}, "volume_above_measured_percent": 8.8}, {"method": "optB86b-vdW", "program": "VASP 6.6.1", "values": {"formation energy": -2.376}, "minus_measured": {"formation energy": 0.028}, "volume_above_measured_percent": -1.9}, {"method": "optB88-vdW", "program": "VASP 6.6.1", "values": {"formation energy": -2.408}, "minus_measured": {"formation energy": -0.004}, "volume_above_measured_percent": -2.6}, {"method": "PBE+D3", "program": "our DFT code", "values": {"formation energy": -2.344}, "minus_measured": {"formation energy": 0.06}, "volume_above_measured_percent": 0.4, "vCPU_hours": 0.016, "longest_run": "Our DFT code, PBE+D3 relaxation (8 atoms, 5×5×5 k-mesh, 4 steps): 6 s on 4 vCPUs (AMD EPYC)"}, {"method": "rev-vdW-DF2", "program": "VASP 6.6.1", "values": {"formation energy": -2.357}, "minus_measured": {"formation energy": 0.047}, "volume_above_measured_percent": -1.3}, {"method": "revPBE+D3", "program": "our DFT code", "values": {"formation energy": -2.304}, "minus_measured": {"formation energy": 0.1}, "volume_above_measured_percent": 4.7, "vCPU_hours": 0.016, "longest_run": "Our DFT code, revPBE+D3 relaxation (8 atoms, 5×5×5 k-mesh, 5 steps): 5 s on 4 vCPUs (AMD EPYC)"}, {"method": "rVV10", "program": "VASP 6.6.1", "values": {"formation energy": -2.371}, "minus_measured": {"formation energy": 0.033}, "volume_above_measured_percent": -2.8}, {"method": "vdW-DF-cx", "program": "VASP 6.6.1", "values": {"formation energy": -2.336}, "minus_measured": {"formation energy": 0.068}, "volume_above_measured_percent": 0.6}, {"method": "vdW-DF2", "program": "VASP 6.6.1", "values": {"formation energy": -2.391}, "minus_measured": {"formation energy": 0.013}, "volume_above_measured_percent": 1.8}, {"method": "vdW-DF3-opt2", "program": "VASP 6.6.1", "values": {"formation energy": -2.384}, "minus_measured": {"formation energy": 0.02}, "volume_above_measured_percent": -3.0}, {"method": "BEEF-vdW, with its ensemble's spread", "program": "VASP 6.6.1", "relaxed_again_from": "r²SCAN", "uncertainty_of_the_calculation": {"formation energy": 0.15}, "values": {"formation energy": -2.338}, "minus_measured": {"formation energy": 0.066}}], "meta-GGAs": [{"method": "LAK", "program": "VASP 6.6.1", "values": {"formation energy": -2.482}, "minus_measured": {"formation energy": -0.078}, "volume_above_measured_percent": -6.6}, {"method": "MS2", "program": "VASP 6.6.1", "values": {"formation energy": -2.182}, "minus_measured": {"formation energy": 0.222}, "volume_above_measured_percent": -1.6}, {"method": "revTPSS", "program": "VASP 6.6.1", "notes": ["In our tests this functional took one or more elements, which it isn't run on, to energies that seem too low by over 0.1 eV per atom. A compound could do the same."], "values": {"formation energy": -2.164}, "minus_measured": {"formation energy": 0.24}, "volume_above_measured_percent": 3.1}, {"method": "r²SCAN", "program": "our DFT code", "values": {"formation energy": -2.428, "cohesive energy": 3.66}, "minus_measured": {"formation energy": -0.024, "cohesive energy": 0.05}, "volume_above_measured_percent": -3.1, "vCPU_hours": 0.02, "longest_run": "Our DFT code, r²SCAN single point (8 atoms, 5×5×5 k-mesh, spin-polarised): 6 s on 4 vCPUs (AMD EPYC)"}, {"method": "r²SCAN", "program": "VASP 6.6.1", "values": {"formation energy": -2.437, "cohesive energy": 3.65}, "minus_measured": {"formation energy": -0.033, "cohesive energy": 0.04}, "volume_above_measured_percent": -3.6}, {"method": "r²SCAN", "program": "ABINIT 10.8.3", "notes": ["With this program's PAW files, the formation energies of some oxides, nitrides and fluorides lay 0.04 to 0.07 eV per atom from another program's in tests."], "values": {"formation energy": -2.421}, "minus_measured": {"formation energy": -0.017}, "volume_above_measured_percent": -2.6}, {"method": "r²SCAN+D3", "program": "our DFT code", "values": {"formation energy": -2.463}, "minus_measured": {"formation energy": -0.059}, "volume_above_measured_percent": -4.9, "vCPU_hours": 0.019, "longest_run": "Our DFT code, r²SCAN+D3 single point (8 atoms, 5×5×5 k-mesh, spin-polarised): 5 s on 4 vCPUs (AMD EPYC)"}, {"method": "r²SCAN+D4", "program": "our DFT code", "values": {"formation energy": -2.447}, "minus_measured": {"formation energy": -0.043}, "volume_above_measured_percent": -4.0, "vCPU_hours": 0.02, "longest_run": "Our DFT code, r²SCAN+D4 single point (8 atoms, 5×5×5 k-mesh, spin-polarised): 7 s on 4 vCPUs (AMD EPYC)"}, {"method": "r²SCAN+rVV10", "program": "our DFT code", "values": {"formation energy": -2.464, "cohesive energy": 3.72}, "minus_measured": {"formation energy": -0.06, "cohesive energy": 0.11}, "volume_above_measured_percent": -5.6, "vCPU_hours": 0.033, "longest_run": "Our DFT code, r²SCAN+rVV10 single point (8 atoms, 5×5×5 k-mesh, spin-polarised): 11 s on 4 vCPUs (AMD EPYC)"}, {"method": "SCAN", "program": "VASP 6.6.1", "values": {"formation energy": -2.446}, "minus_measured": {"formation energy": -0.042}, "volume_above_measured_percent": -5.0}], "hybrid functionals": [{"method": "B3LYP", "program": "our DFT code", "values": {"formation energy": -2.397}, "minus_measured": {"formation energy": 0.007}, "volume_above_measured_percent": 2.6, "vCPU_hours": 0.16, "longest_run": "Our DFT code, B3LYP single point with band energies (8 atoms, 75 k-points, bands at 3 k-points): 11 s on 16 vCPUs (AMD EPYC)"}, {"method": "HSE06", "program": "our DFT code", "values": {"formation energy": -2.354}, "minus_measured": {"formation energy": 0.05}, "volume_above_measured_percent": 1.3, "vCPU_hours": 0.13, "longest_run": "Our DFT code, HSE06 relaxation (8 atoms, 3×3×3 k-mesh, 4 steps): 10 s on 16 vCPUs (AMD EPYC)"}, {"method": "HSE06", "program": "VASP 6.6.1", "values": {"formation energy": -2.355}, "minus_measured": {"formation energy": 0.049}, "volume_above_measured_percent": 0.9}, {"method": "HSE06+D3", "program": "our DFT code", "values": {"formation energy": -2.43}, "minus_measured": {"formation energy": -0.026}, "volume_above_measured_percent": -3.6, "vCPU_hours": 0.24, "longest_run": "Our DFT code, HSE06+D3 relaxation (8 atoms, 3×3×3 k-mesh, 4 steps): 27 s on 16 vCPUs (AMD EPYC)"}, {"method": "HSEsol", "program": "our DFT code", "values": {"formation energy": -2.396}, "minus_measured": {"formation energy": 0.008}, "volume_above_measured_percent": -3.9, "vCPU_hours": 0.15, "longest_run": "Our DFT code, HSEsol relaxation (8 atoms, 3×3×3 k-mesh, 4 steps): 15 s on 16 vCPUs (AMD EPYC)"}, {"method": "PBE0", "program": "our DFT code", "values": {"formation energy": -2.359}, "minus_measured": {"formation energy": 0.045}, "volume_above_measured_percent": 1.2, "vCPU_hours": 0.25, "longest_run": "Our DFT code, PBE0 relaxation (8 atoms, 3×3×3 k-mesh, 4 steps): 33 s on 16 vCPUs (AMD EPYC)"}, {"method": "r²SCAN0", "program": "our DFT code", "values": {"formation energy": -2.474}, "minus_measured": {"formation energy": -0.07}, "volume_above_measured_percent": -4.2, "vCPU_hours": 0.11, "longest_run": "Our DFT code, r²SCAN0 relaxation (8 atoms, 3×3×3 k-mesh, 4 steps): 11 s on 16 vCPUs (AMD EPYC)"}, {"method": "r²SCANh", "program": "our DFT code", "values": {"formation energy": -2.447}, "minus_measured": {"formation energy": -0.043}, "volume_above_measured_percent": -3.6, "vCPU_hours": 0.14, "longest_run": "Our DFT code, r²SCANh relaxation (8 atoms, 3×3×3 k-mesh, 4 steps): 11 s on 16 vCPUs (AMD EPYC)"}], "the RPA": [{"method": "RPA", "program": "VASP 6.6.1", "structure_from": "r²SCAN", "uncertainty_of_the_calculation": {"formation energy": 0.03}, "notes": ["The RPA's orbitals, r²SCAN's and not PBEsol's, were chosen here partly because they matched measured energies and volumes slightly better, in tests that may have included this crystal."], "values": {"formation energy": -2.38}, "minus_measured": {"formation energy": 0.02}}], "quantum Monte Carlo and coupled clusters": [{"method": "AFQMC", "program": "Our DFT code; VASP 6.6.1", "structure_from": "r²SCAN", "uncertainty_of_the_calculation": {"cohesive energy": 0.08}, "notes": ["Our DFT code calculated the energy by auxiliary-field quantum Monte Carlo (AFQMC) for the structure that r²SCAN relaxed, in a supercell of 8 atoms at one k-point, with a basis made from PBEsol's orbitals. VASP carried it to the infinite crystal by the random-phase approximation (RPA) on Hartree–Fock orbitals."], "values": {"cohesive energy": 3.66}, "minus_measured": {"cohesive energy": 0.05}}, {"method": "diffusion Monte Carlo", "program": "QMCPACK 4.4.0; Quantum ESPRESSO 7.5", "structure_from": "r²SCAN", "uncertainty_of_the_calculation": {"cohesive energy": 0.08}, "values": {"cohesive energy": 3.67}, "minus_measured": {"cohesive energy": 0.06}}]}, "without_a_value": [{"methods": ["AM05 in VASP"], "why": "It ran, and gave no value of this that we count. Its report says: Elemental F couldn't be calculated in AM05, so there is no formation energy."}, {"methods": ["r²SCAN-L in VASP"], "why": "Our set-up doesn't run it."}, {"methods": ["OFR2 in VASP"], "why": "Our set-up doesn't run it."}]}